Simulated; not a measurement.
{"formula": "NdPO4", "space_group": "P2_1/c", "property": "formation and cohesive energy", "units": {"formation energy": "eV per atom"}, "notes": ["A measured enthalpy of formation is usually for about 298 K, and from the elements in their standard states. It includes zero-point motion and the heat that the compound and its elements take up from 0 K, which a calculated formation energy leaves out.", "The measured volume is a single paper's, mostly at room temperature, and other papers' can differ from it by 1 or 2%.", "The starting structure is a measured one from the Crystallography Open Database, with 24 atoms in the primitive cell.", "Our PAW files hold the 4f electrons of Nd in the core, as those of a trivalent ion, so its 4f moments and levels are left out unless a method treats that shell by name.", "A method without structure_from relaxed the crystal itself. Its time sums all of its runs on this crystal, with any search of magnetic orders. A method with structure_from starts from that ground state, whose runs its time leaves out, and so does one with relaxed_again_from, which then relaxes the crystal by its own method. Runs on elements and free atoms, which many crystals share, are mostly left out too. Machines differ, so like runs' times can differ severalfold. K-points are counted before symmetry."], "measured": [{"quantity": "enthalpy of formation", "value": -3.394, "conditions": "at 298 K, by drop solution calorimetry, taken here to be of the form with space group P2_1/c", "source": "Shelyug et al., Frontiers in Chemistry, 2018", "remark": "Measured enthalpies take phosphorus as white or red, and white lies well above the black form that is calculated."}], "calculated": {"the local density approximation": [{"method": "LDA", "program": "our DFT code", "notes": ["Its PAW files were made for PBE, and in tests two programs' LDA formation energies typically differed by 0.01 eV per atom, and by 0.02 in oxides."], "values": {"formation energy": -3.344}, "minus_measured": {"formation energy": 0.05}, "volume_above_measured_percent": -3.2, "vCPU_hours": 0.21, "longest_run": "Our DFT code, LDA single point (24 atoms, 144 k-points): 19 s on 4 vCPUs (AMD EPYC)"}], "GGAs": [{"method": "BLYP", "program": "our DFT code", "values": {"formation energy": -3.004}, "minus_measured": {"formation energy": 0.39}, "volume_above_measured_percent": 7.4, "vCPU_hours": 0.24, "longest_run": "Our DFT code, BLYP single point (24 atoms, 126 k-points): 28 s on 4 vCPUs (AMD EPYC)"}, {"method": "PBE", "program": "our DFT code", "values": {"formation energy": -2.958}, "minus_measured": {"formation energy": 0.436}, "volume_above_measured_percent": 4.1, "vCPU_hours": 0.22, "longest_run": "Our DFT code, PBE single point (24 atoms, 126 k-points): 26 s on 4 vCPUs (AMD EPYC)"}, {"method": "PBEsol", "program": "our DFT code", "values": {"formation energy": -3.061}, "minus_measured": {"formation energy": 0.333}, "volume_above_measured_percent": 0.0, "vCPU_hours": 0.22, "longest_run": "Our DFT code, PBEsol single point (24 atoms, 36 k-points, spin-polarised): 24 s on 4 vCPUs (AMD EPYC)"}, {"method": "revPBE", "program": "our DFT code", "values": {"formation energy": -2.794}, "minus_measured": {"formation energy": 0.6}, "volume_above_measured_percent": 6.8, "vCPU_hours": 0.2, "longest_run": "Our DFT code, revPBE single point (24 atoms, 126 k-points): 30 s on 4 vCPUs (AMD EPYC)"}, {"method": "RPBE", "program": "our DFT code", "values": {"formation energy": -2.781}, "minus_measured": {"formation energy": 0.613}, "volume_above_measured_percent": 7.9, "vCPU_hours": 0.25, "longest_run": "Our DFT code, RPBE single point (24 atoms, 126 k-points): 27 s on 4 vCPUs (AMD EPYC)"}], "GGAs with dispersion forces": [{"method": "BEEF-vdW", "program": "VASP 6.6.1", "values": {"formation energy": -2.997}, "minus_measured": {"formation energy": 0.397}, "volume_above_measured_percent": 4.5}, {"method": "optB86b-vdW", "program": "VASP 6.6.1", "values": {"formation energy": -3.144}, "minus_measured": {"formation energy": 0.25}, "volume_above_measured_percent": 1.1}, {"method": "optB88-vdW", "program": "VASP 6.6.1", "values": {"formation energy": -3.197}, "minus_measured": {"formation energy": 0.197}, "volume_above_measured_percent": 2.0}, {"method": "PBE+D3", "program": "our DFT code", "values": {"formation energy": -3.037}, "minus_measured": {"formation energy": 0.357}, "volume_above_measured_percent": 1.6, "vCPU_hours": 0.19, "longest_run": "Our DFT code, PBE+D3 single point (24 atoms, 36 k-points, spin-polarised): 20 s on 4 vCPUs (AMD EPYC)"}, {"method": "rev-vdW-DF2", "program": "VASP 6.6.1", "values": {"formation energy": -3.128}, "minus_measured": {"formation energy": 0.266}, "volume_above_measured_percent": 1.3}, {"method": "revPBE+D3", "program": "our DFT code", "values": {"formation energy": -2.945}, "minus_measured": {"formation energy": 0.449}, "volume_above_measured_percent": 1.8, "vCPU_hours": 0.22, "longest_run": "Our DFT code, revPBE+D3 single point (24 atoms, 126 k-points): 26 s on 4 vCPUs (AMD EPYC)"}, {"method": "rVV10", "program": "VASP 6.6.1", "values": {"formation energy": -3.118}, "minus_measured": {"formation energy": 0.276}, "volume_above_measured_percent": 3.7}, {"method": "vdW-DF-cx", "program": "VASP 6.6.1", "values": {"formation energy": -3.097}, "minus_measured": {"formation energy": 0.297}, "volume_above_measured_percent": 0.2}, {"method": "vdW-DF2", "program": "VASP 6.6.1", "values": {"formation energy": -3.153}, "minus_measured": {"formation energy": 0.241}, "volume_above_measured_percent": 7.8}, {"method": "vdW-DF3-opt2", "program": "VASP 6.6.1", "values": {"formation energy": -3.165}, "minus_measured": {"formation energy": 0.229}, "volume_above_measured_percent": 0.8}], "meta-GGAs": [{"method": "LAK", "program": "VASP 6.6.1", "values": {"formation energy": -3.291}, "minus_measured": {"formation energy": 0.103}, "volume_above_measured_percent": 2.9}, {"method": "MS2", "program": "VASP 6.6.1", "values": {"formation energy": -3.076}, "minus_measured": {"formation energy": 0.318}, "volume_above_measured_percent": 0.1, "notes_on_the_results": {"notes": ["Its formation energy is from double hcp Nd (space group P6_3/mmc), black P (space group Cmce; measured enthalpies usually start from red P or else from white P, which lies higher) and O₂ molecules."]}}, {"method": "revTPSS", "program": "VASP 6.6.1", "notes": ["In our tests this functional took one or more elements, which it isn't run on, to energies that seem too low by over 0.1 eV per atom. A compound could do the same."], "values": {"formation energy": -3.019}, "minus_measured": {"formation energy": 0.375}, "volume_above_measured_percent": 1.2, "notes_on_the_results": {"notes": ["Its formation energy is from double hcp Nd (space group P6_3/mmc), black P (space group Cmce; measured enthalpies usually start from red P or else from white P, which lies higher) and O₂ molecules."]}}, {"method": "r²SCAN", "program": "our DFT code", "values": {"formation energy": -3.257}, "minus_measured": {"formation energy": 0.137}, "volume_above_measured_percent": 1.2, "vCPU_hours": 0.28, "longest_run": "Our DFT code, r²SCAN single point (24 atoms, 36 k-points, spin-polarised): 32 s on 4 vCPUs (AMD EPYC)"}, {"method": "r²SCAN", "program": "VASP 6.6.1", "values": {"formation energy": -3.266}, "minus_measured": {"formation energy": 0.128}, "volume_above_measured_percent": 1.0}, {"method": "r²SCAN+D3", "program": "our DFT code", "values": {"formation energy": -3.299}, "minus_measured": {"formation energy": 0.095}, "volume_above_measured_percent": 0.1, "vCPU_hours": 0.38, "longest_run": "Our DFT code, r²SCAN+D3 single point (24 atoms, 36 k-points, spin-polarised): 36 s on 4 vCPUs (AMD EPYC)"}, {"method": "r²SCAN+D4", "program": "our DFT code", "values": {"formation energy": -3.308}, "minus_measured": {"formation energy": 0.086}, "volume_above_measured_percent": 0.3, "vCPU_hours": 0.25, "longest_run": "Our DFT code, r²SCAN+D4 single point (24 atoms, 36 k-points, spin-polarised): 41 s on 4 vCPUs (AMD EPYC)"}, {"method": "r²SCAN+rVV10", "program": "our DFT code", "values": {"formation energy": -3.316}, "minus_measured": {"formation energy": 0.078}, "volume_above_measured_percent": -0.1, "vCPU_hours": 0.62, "longest_run": "Our DFT code, r²SCAN+rVV10 single point (24 atoms, 36 k-points, spin-polarised): 50 s on 16 vCPUs (AMD EPYC)"}, {"method": "SCAN", "program": "VASP 6.6.1", "values": {"formation energy": -3.297}, "minus_measured": {"formation energy": 0.097}, "volume_above_measured_percent": 0.2}], "hybrid functionals": [{"method": "B3LYP", "program": "our DFT code", "values": {"formation energy": -3.214}, "minus_measured": {"formation energy": 0.18}, "volume_above_measured_percent": 4.2, "vCPU_hours": 2.3, "longest_run": "Our DFT code, B3LYP relaxation (24 atoms, 12 k-points, 8 steps): 3.9 min on 16 vCPUs (AMD EPYC)"}, {"method": "HSE06", "program": "our DFT code", "values": {"formation energy": -3.136}, "minus_measured": {"formation energy": 0.258}, "volume_above_measured_percent": 1.4, "vCPU_hours": 2.4, "longest_run": "Our DFT code, HSE06 relaxation (24 atoms, 12 k-points, 6 steps): 5.2 min on 16 vCPUs (Intel Xeon)"}, {"method": "HSE06+D3", "program": "our DFT code", "values": {"formation energy": -3.214}, "minus_measured": {"formation energy": 0.18}, "volume_above_measured_percent": -1.3, "vCPU_hours": 2.9, "longest_run": "Our DFT code, HSE06+D3 relaxation (24 atoms, 12 k-points, 7 steps): 4.5 min on 16 vCPUs (AMD EPYC)"}, {"method": "HSEsol", "program": "our DFT code", "values": {"formation energy": -3.23}, "minus_measured": {"formation energy": 0.164}, "volume_above_measured_percent": -1.4, "vCPU_hours": 2.2, "longest_run": "Our DFT code, HSEsol relaxation (24 atoms, 12 k-points, 6 steps): 5.8 min on 16 vCPUs (AMD EPYC)"}, {"method": "PBE0", "program": "our DFT code", "values": {"formation energy": -3.155}, "minus_measured": {"formation energy": 0.239}, "volume_above_measured_percent": 1.3, "vCPU_hours": 1.5, "longest_run": "Our DFT code, PBE0 single point with band energies (24 atoms, 3×3×3 k-mesh, bands at 5 k-points): 2.4 min on 16 vCPUs (AMD EPYC)"}, {"method": "r²SCAN0", "program": "our DFT code", "values": {"formation energy": -3.357}, "minus_measured": {"formation energy": 0.037}, "volume_above_measured_percent": -0.2, "vCPU_hours": 2.6, "longest_run": "Our DFT code, r²SCAN0 single point with band energies (24 atoms, 3×3×3 k-mesh, bands at 5 k-points): 6.0 min on 16 vCPUs (Intel Xeon)"}, {"method": "r²SCANh", "program": "our DFT code", "values": {"formation energy": -3.298}, "minus_measured": {"formation energy": 0.096}, "volume_above_measured_percent": 0.6, "vCPU_hours": 2.2, "longest_run": "Our DFT code, r²SCANh single point with band energies (24 atoms, 3×3×3 k-mesh, bands at 5 k-points): 4.6 min on 16 vCPUs (Intel Xeon)"}]}, "without_a_value": [{"methods": ["AM05 in VASP"], "why": "It ran, and gave no value of this that we count. Its report says: Elemental O couldn't be calculated in AM05, so there is no formation energy."}, {"methods": ["OFR2 in VASP"], "why": "Our set-up doesn't run it."}]}